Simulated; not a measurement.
{"formula": "SnNb2O6", "space_group": "C2/c", "property": "cell", "units": {"volume": "Å³ per atom", "a": "Å", "b": "Å", "c": "Å", "β": "degrees"}, "notes": ["The measured volume is a single paper's, mostly at room temperature, and other papers' can differ from it by 1 or 2%.", "A calculated cell leaves out zero-point and thermal expansion, unless its method names them.", "The starting structure is a measured one from the Crystallography Open Database, with 18 atoms in the primitive cell.", "The measured cell has been carried to the calculated one's setting, which needn't be its paper's.", "A method without structure_from relaxed the crystal itself. Its time sums all of its runs on this crystal, with any search of magnetic orders. A method with structure_from starts from that ground state, whose runs its time leaves out, and so does one with relaxed_again_from, which then relaxes the crystal by its own method. Runs on elements and free atoms, which many crystals share, are mostly left out too. Machines differ, so like runs' times can differ severalfold. K-points are counted before symmetry."], "measured": [{"quantity": "volume", "value": 12.87, "conditions": "at an unlisted temperature", "source": "Ercit and Černý, The Canadian Mineralogist 26, 899, 1988; COD 9004194"}, {"quantity": "a", "value": 17.093, "conditions": "at an unlisted temperature", "source": "Ercit and Černý, The Canadian Mineralogist 26, 899, 1988; COD 9004194"}, {"quantity": "b", "value": 4.877, "conditions": "at an unlisted temperature", "source": "Ercit and Černý, The Canadian Mineralogist 26, 899, 1988; COD 9004194"}, {"quantity": "c", "value": 5.558, "conditions": "at an unlisted temperature", "source": "Ercit and Černý, The Canadian Mineralogist 26, 899, 1988; COD 9004194"}, {"quantity": "β", "value": 90.85, "conditions": "at an unlisted temperature", "source": "Ercit and Černý, The Canadian Mineralogist 26, 899, 1988; COD 9004194"}], "calculated": {"the local density approximation": [{"method": "LDA", "program": "our DFT code", "values": {"volume": 12.5, "a": 16.947, "b": 4.835, "c": 5.494, "β": 91.02}, "minus_measured": {"volume": -0.37, "a": -0.146, "b": -0.042, "c": -0.064, "β": 0.17}, "volume_above_measured_percent": -2.8, "vCPU_hours": 0.15, "longest_run": "Our DFT code, LDA relaxation (18 atoms, 48 k-points, 8 steps): 25 s on 4 vCPUs (Intel Xeon)"}], "GGAs": [{"method": "AM05", "program": "VASP 6.6.1", "values": {"volume": 13.01, "a": 17.175, "b": 4.877, "c": 5.592, "β": 91.84}, "minus_measured": {"volume": 0.14, "a": 0.082, "b": 0.0, "c": 0.034, "β": 0.99}, "volume_above_measured_percent": 1.1}, {"method": "BLYP", "program": "our DFT code", "values": {"volume": 14.0, "a": 17.577, "b": 4.975, "c": 5.768, "β": 92.55}, "minus_measured": {"volume": 1.13, "a": 0.484, "b": 0.098, "c": 0.21, "β": 1.7}, "volume_above_measured_percent": 8.8, "vCPU_hours": 0.13, "longest_run": "Our DFT code, BLYP single point (18 atoms, 196 k-points): 27 s on 4 vCPUs (Intel Xeon)"}, {"method": "PBE", "program": "VASP 6.6.1", "values": {"volume": 13.45, "a": 17.356, "b": 4.922, "c": 5.671, "β": 92.12}, "minus_measured": {"volume": 0.58, "a": 0.263, "b": 0.045, "c": 0.113, "β": 1.27}, "volume_above_measured_percent": 4.5}, {"method": "PBE", "program": "our DFT code", "values": {"volume": 13.45, "a": 17.352, "b": 4.923, "c": 5.672, "β": 92.12}, "minus_measured": {"volume": 0.58, "a": 0.259, "b": 0.046, "c": 0.114, "β": 1.27}, "volume_above_measured_percent": 4.5, "vCPU_hours": 0.11, "longest_run": "Our DFT code, PBE single point (18 atoms, 196 k-points): 26 s on 4 vCPUs (Intel Xeon)"}, {"method": "PBEsol", "program": "our DFT code", "values": {"volume": 12.88, "a": 17.114, "b": 4.87, "c": 5.566, "β": 91.52}, "minus_measured": {"volume": 0.01, "a": 0.021, "b": -0.007, "c": 0.008, "β": 0.67}, "volume_above_measured_percent": 0.1, "vCPU_hours": 0.13, "longest_run": "Our DFT code, PBEsol single point (18 atoms, 196 k-points): 22 s on 4 vCPUs (Intel Xeon)"}, {"method": "PBEsol", "program": "VASP 6.6.1", "values": {"volume": 12.89, "a": 17.121, "b": 4.872, "c": 5.567, "β": 91.5}, "minus_measured": {"volume": 0.02, "a": 0.028, "b": -0.005, "c": 0.009, "β": 0.65}, "volume_above_measured_percent": 0.2}, {"method": "revPBE", "program": "our DFT code", "values": {"volume": 13.79, "a": 17.472, "b": 4.954, "c": 5.74, "β": 92.49}, "minus_measured": {"volume": 0.92, "a": 0.379, "b": 0.077, "c": 0.182, "β": 1.64}, "volume_above_measured_percent": 7.2, "vCPU_hours": 0.12, "longest_run": "Our DFT code, revPBE single point (18 atoms, 196 k-points): 24 s on 4 vCPUs (Intel Xeon)"}, {"method": "RPBE", "program": "our DFT code", "values": {"volume": 13.93, "a": 17.513, "b": 4.967, "c": 5.769, "β": 92.61}, "minus_measured": {"volume": 1.06, "a": 0.42, "b": 0.09, "c": 0.211, "β": 1.76}, "volume_above_measured_percent": 8.2, "vCPU_hours": 0.14, "longest_run": "Our DFT code, RPBE relaxation (18 atoms, 36 k-points, 10 steps): 28 s on 4 vCPUs (Intel Xeon)"}], "GGAs with dispersion forces": [{"method": "BEEF-vdW", "program": "VASP 6.6.1", "values": {"volume": 13.61, "a": 17.376, "b": 4.941, "c": 5.71, "β": 92.04}, "minus_measured": {"volume": 0.74, "a": 0.283, "b": 0.064, "c": 0.152, "β": 1.19}, "volume_above_measured_percent": 5.8}, {"method": "optB86b-vdW", "program": "VASP 6.6.1", "values": {"volume": 13.04, "a": 17.167, "b": 4.899, "c": 5.584, "β": 91.11}, "minus_measured": {"volume": 0.17, "a": 0.074, "b": 0.022, "c": 0.026, "β": 0.26}, "volume_above_measured_percent": 1.3}, {"method": "optB88-vdW", "program": "VASP 6.6.1", "values": {"volume": 13.21, "a": 17.243, "b": 4.913, "c": 5.614, "β": 91.29}, "minus_measured": {"volume": 0.34, "a": 0.15, "b": 0.036, "c": 0.056, "β": 0.44}, "volume_above_measured_percent": 2.6}, {"method": "PBE+D3", "program": "our DFT code", "values": {"volume": 13.08, "a": 17.176, "b": 4.893, "c": 5.603, "β": 91.41}, "minus_measured": {"volume": 0.21, "a": 0.083, "b": 0.016, "c": 0.045, "β": 0.56}, "volume_above_measured_percent": 1.6, "vCPU_hours": 0.09, "longest_run": "Our DFT code, PBE+D3 relaxation (18 atoms, 36 k-points, 8 steps): 18 s on 4 vCPUs (Intel Xeon)"}, {"method": "rev-vdW-DF2", "program": "VASP 6.6.1", "values": {"volume": 13.1, "a": 17.196, "b": 4.902, "c": 5.595, "β": 91.23}, "minus_measured": {"volume": 0.23, "a": 0.103, "b": 0.025, "c": 0.037, "β": 0.38}, "volume_above_measured_percent": 1.8}, {"method": "revPBE+D3", "program": "our DFT code", "values": {"volume": 13.03, "a": 17.142, "b": 4.895, "c": 5.592, "β": 91.07}, "minus_measured": {"volume": 0.16, "a": 0.049, "b": 0.018, "c": 0.034, "β": 0.22}, "volume_above_measured_percent": 1.3, "vCPU_hours": 0.14, "longest_run": "Our DFT code, revPBE+D3 relaxation (18 atoms, 36 k-points, 8 steps): 25 s on 4 vCPUs (Intel Xeon)"}, {"method": "rVV10", "program": "VASP 6.6.1", "values": {"volume": 13.44, "a": 17.332, "b": 4.939, "c": 5.656, "β": 91.37}, "minus_measured": {"volume": 0.57, "a": 0.239, "b": 0.062, "c": 0.098, "β": 0.52}, "volume_above_measured_percent": 4.5}, {"method": "vdW-DF-cx", "program": "VASP 6.6.1", "values": {"volume": 12.89, "a": 17.102, "b": 4.886, "c": 5.556, "β": 90.94}, "minus_measured": {"volume": 0.02, "a": 0.009, "b": 0.009, "c": -0.002, "β": 0.09}, "volume_above_measured_percent": 0.2}, {"method": "vdW-DF2", "program": "VASP 6.6.1", "values": {"volume": 14.1, "a": 17.61, "b": 4.999, "c": 5.769, "β": 91.89}, "minus_measured": {"volume": 1.23, "a": 0.517, "b": 0.122, "c": 0.211, "β": 1.04}, "volume_above_measured_percent": 9.6}, {"method": "vdW-DF3-opt2", "program": "VASP 6.6.1", "values": {"volume": 13.03, "a": 17.17, "b": 4.897, "c": 5.582, "β": 91.14}, "minus_measured": {"volume": 0.16, "a": 0.077, "b": 0.02, "c": 0.024, "β": 0.29}, "volume_above_measured_percent": 1.3}], "meta-GGAs": [{"method": "LAK", "program": "VASP 6.6.1", "values": {"volume": 13.45, "a": 17.276, "b": 4.934, "c": 5.683, "β": 91.63}, "minus_measured": {"volume": 0.58, "a": 0.183, "b": 0.057, "c": 0.125, "β": 0.78}, "volume_above_measured_percent": 4.5}, {"method": "MS2", "program": "VASP 6.6.1", "values": {"volume": 13.0, "a": 17.146, "b": 4.887, "c": 5.588, "β": 91.47}, "minus_measured": {"volume": 0.13, "a": 0.053, "b": 0.01, "c": 0.03, "β": 0.62}, "volume_above_measured_percent": 1.0}, {"method": "r²SCAN", "program": "our DFT code", "values": {"volume": 13.03, "a": 17.168, "b": 4.892, "c": 5.586, "β": 91.4}, "minus_measured": {"volume": 0.16, "a": 0.075, "b": 0.015, "c": 0.028, "β": 0.55}, "volume_above_measured_percent": 1.2, "vCPU_hours": 0.096, "H100_GPU_hours": 0.00075, "longest_run": "Our DFT code, r²SCAN single point (18 atoms, 196 k-points): 18 s on 4 vCPUs (Intel Xeon 6975P-C)"}, {"method": "r²SCAN", "program": "VASP 6.6.1", "values": {"volume": 13.04, "a": 17.175, "b": 4.894, "c": 5.587, "β": 91.39}, "minus_measured": {"volume": 0.17, "a": 0.082, "b": 0.017, "c": 0.029, "β": 0.54}, "volume_above_measured_percent": 1.3}, {"method": "r²SCAN", "program": "ABINIT 10.8.3", "values": {"volume": 13.02, "a": 17.167, "b": 4.89, "c": 5.583, "β": 91.39}, "minus_measured": {"volume": 0.15, "a": 0.074, "b": 0.013, "c": 0.025, "β": 0.54}, "volume_above_measured_percent": 1.1}, {"method": "r²SCAN+D3", "program": "our DFT code", "values": {"volume": 12.87, "a": 17.093, "b": 4.878, "c": 5.558, "β": 91.14}, "minus_measured": {"volume": 0.0, "a": 0.0, "b": 0.001, "c": 0.0, "β": 0.29}, "volume_above_measured_percent": 0.0, "vCPU_hours": 0.19, "longest_run": "Our DFT code, r²SCAN+D3 single point (18 atoms, 36 k-points, spin-polarised): 20 s on 4 vCPUs (Intel Xeon)"}, {"method": "r²SCAN+D4", "program": "our DFT code", "values": {"volume": 12.91, "a": 17.112, "b": 4.88, "c": 5.567, "β": 91.24}, "minus_measured": {"volume": 0.04, "a": 0.019, "b": 0.003, "c": 0.009, "β": 0.39}, "volume_above_measured_percent": 0.3, "vCPU_hours": 0.2, "longest_run": "Our DFT code, r²SCAN+D4 single point (18 atoms, 36 k-points, spin-polarised): 20 s on 4 vCPUs (Intel Xeon)"}, {"method": "r²SCAN+rVV10", "program": "our DFT code", "values": {"volume": 12.85, "a": 17.083, "b": 4.879, "c": 5.55, "β": 91.02}, "minus_measured": {"volume": -0.02, "a": -0.01, "b": 0.002, "c": -0.008, "β": 0.17}, "volume_above_measured_percent": -0.2, "vCPU_hours": 0.1, "longest_run": "Our DFT code, r²SCAN+rVV10 single point with band energies (18 atoms, 36 k-points, bands at 94 k-points): 18 s on 4 vCPUs (Intel Xeon 6975P-C)"}, {"method": "SCAN", "program": "VASP 6.6.1", "values": {"volume": 12.98, "a": 17.136, "b": 4.885, "c": 5.583, "β": 91.36}, "minus_measured": {"volume": 0.11, "a": 0.043, "b": 0.008, "c": 0.025, "β": 0.51}, "volume_above_measured_percent": 0.9}], "hybrid functionals": [{"method": "B3LYP", "program": "our DFT code", "values": {"volume": 13.47, "a": 17.361, "b": 4.923, "c": 5.678, "β": 92.09}, "minus_measured": {"volume": 0.6, "a": 0.268, "b": 0.046, "c": 0.12, "β": 1.24}, "volume_above_measured_percent": 4.7, "vCPU_hours": 0.53, "H100_GPU_hours": 0.00075, "longest_run": "Our DFT code, B3LYP relaxation (18 atoms, 25 k-points, 7 steps): 58 s on 16 vCPUs (Intel Xeon)"}, {"method": "HSE06", "program": "our DFT code", "values": {"volume": 12.98, "a": 17.143, "b": 4.875, "c": 5.592, "β": 91.67}, "minus_measured": {"volume": 0.11, "a": 0.05, "b": -0.002, "c": 0.034, "β": 0.82}, "volume_above_measured_percent": 0.8, "vCPU_hours": 0.76, "H100_GPU_hours": 0.00075, "longest_run": "Our DFT code, HSE06 single point with band energies (18 atoms, 36 k-points, bands at 3 k-points): 66 s on 16 vCPUs (Intel Xeon)"}, {"method": "HSE06", "program": "VASP 6.6.1", "values": {"volume": 12.97, "a": 17.147, "b": 4.873, "c": 5.592, "β": 91.72}, "minus_measured": {"volume": 0.1, "a": 0.054, "b": -0.004, "c": 0.034, "β": 0.87}, "volume_above_measured_percent": 0.8}, {"method": "HSE06+D3", "program": "our DFT code", "values": {"volume": 12.59, "a": 16.96, "b": 4.841, "c": 5.519, "β": 91.01}, "minus_measured": {"volume": -0.28, "a": -0.133, "b": -0.036, "c": -0.039, "β": 0.16}, "volume_above_measured_percent": -2.2, "vCPU_hours": 0.6, "longest_run": "Our DFT code, HSE06+D3 relaxation (18 atoms, 25 k-points, 7 steps): 63 s on 16 vCPUs (Intel Xeon)"}, {"method": "HSEsol", "program": "our DFT code", "values": {"volume": 12.62, "a": 16.996, "b": 4.84, "c": 5.523, "β": 91.3}, "minus_measured": {"volume": -0.25, "a": -0.097, "b": -0.037, "c": -0.035, "β": 0.45}, "volume_above_measured_percent": -2.0, "vCPU_hours": 2.4, "H100_GPU_hours": 0.00075, "longest_run": "Our DFT code, HSEsol relaxation (18 atoms, 25 k-points, 10 steps): 7.3 min on 16 vCPUs (Intel Xeon)"}, {"method": "PBE0", "program": "our DFT code", "values": {"volume": 12.97, "a": 17.134, "b": 4.876, "c": 5.589, "β": 91.6}, "minus_measured": {"volume": 0.1, "a": 0.041, "b": -0.001, "c": 0.031, "β": 0.75}, "volume_above_measured_percent": 0.8, "vCPU_hours": 0.46, "H100_GPU_hours": 0.00075, "longest_run": "Our DFT code, PBE0 relaxation (18 atoms, 25 k-points, 6 steps): 39 s on 16 vCPUs (AMD EPYC)"}, {"method": "r²SCAN0", "program": "our DFT code", "values": {"volume": 12.77, "a": 17.049, "b": 4.859, "c": 5.551, "β": 91.29}, "minus_measured": {"volume": -0.1, "a": -0.044, "b": -0.018, "c": -0.007, "β": 0.44}, "volume_above_measured_percent": -0.8, "vCPU_hours": 0.56, "H100_GPU_hours": 0.00075, "longest_run": "Our DFT code, r²SCAN0 relaxation (18 atoms, 25 k-points, 7 steps): 57 s on 16 vCPUs (AMD EPYC)"}, {"method": "r²SCANh", "program": "our DFT code", "values": {"volume": 12.92, "a": 17.114, "b": 4.879, "c": 5.574, "β": 91.37}, "minus_measured": {"volume": 0.05, "a": 0.021, "b": 0.002, "c": 0.016, "β": 0.52}, "volume_above_measured_percent": 0.4, "vCPU_hours": 0.39, "H100_GPU_hours": 0.00075, "longest_run": "Our DFT code, r²SCAN single point (18 atoms, 196 k-points): 35 s on 4 vCPUs (Intel Xeon Platinum 8488C)"}]}, "without_a_value": [{"methods": ["revTPSS in VASP"], "why": "Our set-up doesn't run it."}, {"methods": ["r²SCAN-L in VASP"], "why": "Our set-up doesn't run it."}, {"methods": ["OFR2 in VASP"], "why": "Our set-up doesn't run it."}]}